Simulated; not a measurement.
{"formula": "KCl", "space_group": "Fm-3m", "property": "formation and cohesive energy", "units": {"formation energy": "eV per atom", "cohesive energy": "eV per atom"}, "notes": ["A measured enthalpy of formation is usually for about 298 K, and from the elements in their standard states. It includes zero-point motion and the heat that the compound and its elements take up from 0 K, which a calculated formation energy leaves out.", "The measured volume is a single paper's, mostly at room temperature, and other papers' can differ from it by 1 or 2%.", "The starting structure is a measured one from the Crystallography Open Database, with 2 atoms in the primitive cell.", "A method without structure_from relaxed the crystal itself. Its time sums all of its runs on this crystal, with any search of magnetic orders. A method with structure_from starts from that ground state, whose runs its time leaves out, and so does one with relaxed_again_from, which then relaxes the crystal by its own method. Runs on elements and free atoms, which many crystals share, are mostly left out too. Machines differ, so like runs' times can differ severalfold. K-points are counted before symmetry."], "measured": [{"quantity": "enthalpy of formation", "value": -2.263, "conditions": "at 298 K, taken here to be of the form with space group Fm-3m", "source": "quoted by HyperPhysics"}, {"quantity": "cohesive energy", "value": 3.35, "conditions": "as an enthalpy, which we made from the first enthalpy of formation above and the elements' measured enthalpies of atomisation at 298 K", "source": "for the elements, Cox et al., CODATA Key Values for Thermodynamics, 1989", "remark": "Vibrations, and the free atoms' spin–orbit coupling, usually put such a value below the cohesive energy that is calculated without them, most of all with light or with heavy elements."}], "calculated": {"the local density approximation": [{"method": "LDA", "program": "our DFT code", "notes": ["Its PAW files were made for PBE, and in tests two programs' LDA formation energies typically differed by 0.01 eV per atom, and by 0.02 in oxides."], "values": {"formation energy": -2.139}, "minus_measured": {"formation energy": 0.124}, "volume_above_measured_percent": -9.8, "vCPU_hours": 0.012, "longest_run": "Our DFT code, LDA relaxation (2 atoms, 6×6×6 k-mesh, 5 steps): 4 s on 4 vCPUs (Intel Xeon)"}], "GGAs": [{"method": "BLYP", "program": "our DFT code", "values": {"formation energy": -2.081}, "minus_measured": {"formation energy": 0.182}, "volume_above_measured_percent": 8.9, "vCPU_hours": 0.016, "longest_run": "Our DFT code, BLYP relaxation (2 atoms, 5×5×5 k-mesh, 5 steps): 4 s on 4 vCPUs (Intel Xeon)"}, {"method": "PBE", "program": "our DFT code", "values": {"formation energy": -1.999}, "minus_measured": {"formation energy": 0.264}, "volume_above_measured_percent": 4.4, "vCPU_hours": 0.012, "longest_run": "Our DFT code, PBE relaxation (2 atoms, 5×5×5 k-mesh, 4 steps): 5 s on 4 vCPUs (Intel Xeon)"}, {"method": "PBEsol", "program": "our DFT code", "values": {"formation energy": -2.001}, "minus_measured": {"formation energy": 0.262}, "volume_above_measured_percent": -2.1, "vCPU_hours": 0.011, "longest_run": "Our DFT code, PBEsol single point (2 atoms, 5×5×5 k-mesh, spin-polarised): 3 s on 4 vCPUs (Intel Xeon)"}, {"method": "revPBE", "program": "our DFT code", "values": {"formation energy": -1.94}, "minus_measured": {"formation energy": 0.323}, "volume_above_measured_percent": 13.1, "vCPU_hours": 0.021, "longest_run": "Our DFT code, revPBE relaxation (2 atoms, 5×5×5 k-mesh, 5 steps): 6 s on 4 vCPUs (Intel Xeon)"}, {"method": "RPBE", "program": "our DFT code", "values": {"formation energy": -1.952}, "minus_measured": {"formation energy": 0.311}, "volume_above_measured_percent": 14.7, "vCPU_hours": 0.024, "longest_run": "Our DFT code, RPBE relaxation (2 atoms, 5×5×5 k-mesh, 5 steps): 6 s on 4 vCPUs (Intel Xeon)"}], "GGAs with dispersion forces": [{"method": "BEEF-vdW", "program": "VASP 6.6.1", "values": {"formation energy": -2.145}, "minus_measured": {"formation energy": 0.118}, "volume_above_measured_percent": 7.2}, {"method": "optB86b-vdW", "program": "VASP 6.6.1", "values": {"formation energy": -2.171}, "minus_measured": {"formation energy": 0.092}, "volume_above_measured_percent": -1.8}, {"method": "optB88-vdW", "program": "VASP 6.6.1", "values": {"formation energy": -2.231}, "minus_measured": {"formation energy": 0.032}, "volume_above_measured_percent": -1.9}, {"method": "PBE+D3", "program": "our DFT code", "values": {"formation energy": -2.125}, "minus_measured": {"formation energy": 0.138}, "volume_above_measured_percent": -1.1, "vCPU_hours": 0.012, "longest_run": "Our DFT code, PBE+D3 single point (2 atoms, 5×5×5 k-mesh, spin-polarised): 4 s on 4 vCPUs (Intel Xeon)"}, {"method": "rev-vdW-DF2", "program": "VASP 6.6.1", "values": {"formation energy": -2.134}, "minus_measured": {"formation energy": 0.129}, "volume_above_measured_percent": -1.3}, {"method": "revPBE+D3", "program": "our DFT code", "values": {"formation energy": -2.158}, "minus_measured": {"formation energy": 0.105}, "volume_above_measured_percent": 1.7, "vCPU_hours": 0.011, "longest_run": "Our DFT code, revPBE+D3 single point with band energies (2 atoms, 5×5×5 k-mesh, bands at 47 k-points): 3 s on 4 vCPUs (Intel Xeon)"}, {"method": "rVV10", "program": "VASP 6.6.1", "values": {"formation energy": -2.167}, "minus_measured": {"formation energy": 0.096}, "volume_above_measured_percent": -2.4}, {"method": "vdW-DF-cx", "program": "VASP 6.6.1", "values": {"formation energy": -2.118}, "minus_measured": {"formation energy": 0.145}, "volume_above_measured_percent": 0.2}, {"method": "vdW-DF2", "program": "VASP 6.6.1", "values": {"formation energy": -2.279}, "minus_measured": {"formation energy": -0.016}, "volume_above_measured_percent": 2.8}, {"method": "vdW-DF3-opt2", "program": "VASP 6.6.1", "values": {"formation energy": -2.151}, "minus_measured": {"formation energy": 0.112}, "volume_above_measured_percent": -3.1}], "meta-GGAs": [{"method": "LAK", "program": "VASP 6.6.1", "values": {"formation energy": -2.331}, "minus_measured": {"formation energy": -0.068}, "volume_above_measured_percent": -3.1}, {"method": "MS2", "program": "VASP 6.6.1", "values": {"formation energy": -2.095}, "minus_measured": {"formation energy": 0.168}, "volume_above_measured_percent": 0.1}, {"method": "revTPSS", "program": "VASP 6.6.1", "notes": ["In our tests this functional took one or more elements, which it isn't run on, to energies that seem too low by over 0.1 eV per atom. A compound could do the same."], "values": {"formation energy": -2.017}, "minus_measured": {"formation energy": 0.246}, "volume_above_measured_percent": 3.7}, {"method": "r²SCAN", "program": "our DFT code", "values": {"formation energy": -2.238, "cohesive energy": 3.31}, "minus_measured": {"formation energy": 0.025, "cohesive energy": -0.04}, "volume_above_measured_percent": 0.1, "vCPU_hours": 0.0078, "longest_run": "Our DFT code, r²SCAN single point (2 atoms, 5×5×5 k-mesh, spin-polarised): 2 s on 4 vCPUs (Intel Xeon 6975P-C)"}, {"method": "r²SCAN", "program": "VASP 6.6.1", "values": {"formation energy": -2.235, "cohesive energy": 3.3}, "minus_measured": {"formation energy": 0.028, "cohesive energy": -0.05}, "volume_above_measured_percent": 0.0}, {"method": "r²SCAN+D3", "program": "our DFT code", "values": {"formation energy": -2.305}, "minus_measured": {"formation energy": -0.042}, "volume_above_measured_percent": -2.4, "vCPU_hours": 0.034, "longest_run": "Our DFT code, r²SCAN+D3 relaxation (2 atoms, 5×5×5 k-mesh, 4 steps): 17 s on 4 vCPUs (Intel Xeon)"}, {"method": "r²SCAN+D4", "program": "our DFT code", "values": {"formation energy": -2.269}, "minus_measured": {"formation energy": -0.006}, "volume_above_measured_percent": -0.9, "vCPU_hours": 0.021, "longest_run": "Our DFT code, r²SCAN+D4 single point (2 atoms, 5×5×5 k-mesh, spin-polarised): 6 s on 4 vCPUs (Intel Xeon)"}, {"method": "r²SCAN+rVV10", "program": "our DFT code", "values": {"formation energy": -2.288, "cohesive energy": 3.41}, "minus_measured": {"formation energy": -0.025, "cohesive energy": 0.06}, "volume_above_measured_percent": -2.5, "vCPU_hours": 0.018, "longest_run": "Our DFT code, r²SCAN+rVV10 relaxation (2 atoms, 5×5×5 k-mesh, 4 steps): 6 s on 4 vCPUs (Intel Xeon)"}, {"method": "r²SCAN-L", "program": "VASP 6.6.1", "notes": ["In our tests this functional took one or more elements, which it isn't run on, to energies that seem too low by over 0.1 eV per atom. A compound could do the same."], "values": {"formation energy": -2.167}, "minus_measured": {"formation energy": 0.096}, "volume_above_measured_percent": -2.0}, {"method": "SCAN", "program": "VASP 6.6.1", "values": {"formation energy": -2.256}, "minus_measured": {"formation energy": 0.007}, "volume_above_measured_percent": -2.0}], "hybrid functionals": [{"method": "B3LYP", "program": "our DFT code", "values": {"formation energy": -2.183}, "minus_measured": {"formation energy": 0.08}, "volume_above_measured_percent": 5.4, "vCPU_hours": 0.18, "longest_run": "Our DFT code, B3LYP relaxation (2 atoms, 4×4×4 k-mesh, 4 steps): 30 s on 16 vCPUs (Intel Xeon)"}, {"method": "HSE06", "program": "our DFT code", "values": {"formation energy": -2.086}, "minus_measured": {"formation energy": 0.177}, "volume_above_measured_percent": 2.7, "vCPU_hours": 0.073, "longest_run": "Our DFT code, HSE06 relaxation (2 atoms, 4×4×4 k-mesh, 4 steps): 8 s on 16 vCPUs (Intel Xeon)"}, {"method": "HSE06+D3", "program": "our DFT code", "values": {"formation energy": -2.25}, "minus_measured": {"formation energy": 0.013}, "volume_above_measured_percent": -4.4, "vCPU_hours": 0.12, "longest_run": "Our DFT code, HSE06+D3 relaxation (2 atoms, 4×4×4 k-mesh, 4 steps): 13 s on 16 vCPUs (Intel Xeon)"}, {"method": "HSEsol", "program": "our DFT code", "values": {"formation energy": -2.099}, "minus_measured": {"formation energy": 0.164}, "volume_above_measured_percent": -2.3, "vCPU_hours": 0.11, "longest_run": "Our DFT code, HSEsol relaxation (2 atoms, 4×4×4 k-mesh, 4 steps): 18 s on 16 vCPUs (Intel Xeon)"}, {"method": "PBE0", "program": "our DFT code", "values": {"formation energy": -2.097}, "minus_measured": {"formation energy": 0.166}, "volume_above_measured_percent": 2.5, "vCPU_hours": 0.22, "longest_run": "Our DFT code, PBE0 relaxation (2 atoms, 4×4×4 k-mesh, 4 steps): 41 s on 16 vCPUs (Intel Xeon)"}, {"method": "r²SCAN0", "program": "our DFT code", "values": {"formation energy": -2.261}, "minus_measured": {"formation energy": 0.002}, "volume_above_measured_percent": 0.1, "vCPU_hours": 0.098, "longest_run": "Our DFT code, r²SCAN0 relaxation (2 atoms, 4×4×4 k-mesh, 2 steps): 17 s on 16 vCPUs (Intel Xeon)"}, {"method": "r²SCANh", "program": "our DFT code", "values": {"formation energy": -2.248}, "minus_measured": {"formation energy": 0.015}, "volume_above_measured_percent": 0.1, "vCPU_hours": 0.08, "longest_run": "Our DFT code, r²SCANh relaxation (2 atoms, 4×4×4 k-mesh, 2 steps): 9 s on 16 vCPUs (Intel Xeon)"}]}, "without_a_value": [{"methods": ["AM05 in VASP"], "why": "It ran, and gave no value of this that we count. Its report says: Elemental Cl couldn't be calculated in AM05, so there is no formation energy."}, {"methods": ["OFR2 in VASP"], "why": "Our set-up doesn't run it."}]}